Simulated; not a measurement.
{"formula": "Pd3Pb", "space_group": "Pm-3m", "property": "formation and cohesive energy", "units": {"formation energy": "eV per atom", "cohesive energy": "eV per atom"}, "notes": ["A measured enthalpy of formation is usually for about 298 K, and from the elements in their standard states. It includes zero-point motion and the heat that the compound and its elements take up from 0 K, which a calculated formation energy leaves out.", "The measured volume is a single paper's, mostly at room temperature, and other papers' can differ from it by 1 or 2%.", "The starting structure is a measured one from the Crystallography Open Database, with 4 atoms in the primitive cell.", "A method without structure_from relaxed the crystal itself. Its time sums all of its runs on this crystal, with any search of magnetic orders. A method with structure_from starts from that ground state, whose runs its time leaves out, and so does one with relaxed_again_from, which then relaxes the crystal by its own method. Runs on elements and free atoms, which many crystals share, are mostly left out too. Machines differ, so like runs' times can differ severalfold. K-points are counted before symmetry."], "measured": [{"quantity": "enthalpy of formation", "value": -0.307, "conditions": "give or take 0.032, by direct synthesis calorimetry, taken here to be of the form with space group Pm-3m", "source": "Meschel et al., Journal of Alloys and Compounds, 2015"}, {"quantity": "cohesive energy", "value": 3.75, "conditions": "as an enthalpy, which we made from the first enthalpy of formation above and the elements' measured enthalpies of atomisation at 298 K", "source": "for the elements, Li, A Compendium of Geochemistry, 2000, Table I-2, mostly from the NBS tables of 1982; Cox et al., CODATA Key Values for Thermodynamics, 1989", "remark": "Vibrations, and the free atoms' spin–orbit coupling, usually put such a value below the cohesive energy that is calculated without them, most of all with light or with heavy elements."}], "calculated": {"learned potentials": [{"method": "MACE-MPA-0 (a learned potential that was trained on PBE), at its own relaxed structure and not DFT's", "program": "UPET 0.3.1; MACE 0.3.16; ASE 3.30", "values": {"formation energy": -0.293}, "minus_measured": {"formation energy": 0.014}, "vCPU_hours": 0.42, "longest_run": "The learned potentials MACE-MPA-0, PET-MAD, PET-OMat and PET-OMATPES, relaxation in each (12 atoms): 42 s on 4 vCPUs (AMD EPYC)", "time_is_shared_with": ["PET-MAD", "PET-OMATPES", "PET-OMat"]}, {"method": "PET-MAD (a learned potential that was trained on r²SCAN), at its own relaxed structure and not DFT's", "program": "UPET 0.3.1; MACE 0.3.16; ASE 3.30", "values": {"formation energy": -0.321}, "minus_measured": {"formation energy": -0.014}, "vCPU_hours": 0.42, "longest_run": "The learned potentials MACE-MPA-0, PET-MAD, PET-OMat and PET-OMATPES, relaxation in each (12 atoms): 42 s on 4 vCPUs (AMD EPYC)", "time_is_shared_with": ["PET-OMATPES", "PET-OMat", "MACE-MPA-0"]}, {"method": "PET-OMat (a learned potential that was trained on PBE), at its own relaxed structure and not DFT's", "program": "UPET 0.3.1; MACE 0.3.16; ASE 3.30", "values": {"formation energy": -0.29}, "minus_measured": {"formation energy": 0.017}, "vCPU_hours": 0.42, "longest_run": "The learned potentials MACE-MPA-0, PET-MAD, PET-OMat and PET-OMATPES, relaxation in each (12 atoms): 42 s on 4 vCPUs (AMD EPYC)", "time_is_shared_with": ["PET-MAD", "PET-OMATPES", "MACE-MPA-0"]}, {"method": "PET-OMATPES (a learned potential that was trained on r²SCAN), at its own relaxed structure and not DFT's", "program": "UPET 0.3.1; MACE 0.3.16; ASE 3.30", "values": {"formation energy": -0.304}, "minus_measured": {"formation energy": 0.003}, "vCPU_hours": 0.42, "longest_run": "The learned potentials MACE-MPA-0, PET-MAD, PET-OMat and PET-OMATPES, relaxation in each (12 atoms): 42 s on 4 vCPUs (AMD EPYC)", "time_is_shared_with": ["PET-MAD", "PET-OMat", "MACE-MPA-0"]}], "the local density approximation": [{"method": "LDA", "program": "our DFT code", "notes": ["Its PAW files were made for PBE, and in tests two programs' LDA formation energies typically differed by 0.01 eV per atom, and by 0.02 in oxides."], "values": {"formation energy": -0.307}, "minus_measured": {"formation energy": 0.0}, "volume_above_measured_percent": -1.1, "vCPU_hours": 0.049, "longest_run": "Our DFT code, LDA relaxation (4 atoms, 3,456 k-points, 4 steps): 7 s on 4 vCPUs (AMD EPYC)"}], "GGAs": [{"method": "AM05", "program": "VASP 6.6.1", "values": {"formation energy": -0.302}, "minus_measured": {"formation energy": 0.005}, "volume_above_measured_percent": 1.5}, {"method": "BLYP", "program": "our DFT code", "notes": ["Its formation energy is from fcc Pd (space group Fm-3m, ferromagnetic in BLYP, unlike the real metal) and fcc Pb (space group Fm-3m)."], "values": {"formation energy": -0.238}, "minus_measured": {"formation energy": 0.069}, "volume_above_measured_percent": 15.5, "vCPU_hours": 0.046, "longest_run": "Our DFT code, BLYP relaxation (4 atoms, 2,916 k-points, 4 steps): 9 s on 4 vCPUs (AMD EPYC)"}, {"method": "PBE", "program": "VASP 6.6.1", "notes": ["Its formation energy is from fcc Pd (space group Fm-3m, ferromagnetic in PBE, unlike the real metal) and fcc Pb (space group Fm-3m)."], "values": {"formation energy": -0.279}, "minus_measured": {"formation energy": 0.028}, "volume_above_measured_percent": 7.5}, {"method": "PBE", "program": "our DFT code", "values": {"formation energy": -0.284}, "minus_measured": {"formation energy": 0.023}, "volume_above_measured_percent": 7.4, "vCPU_hours": 0.043, "longest_run": "Our DFT code, PBE relaxation (4 atoms, 9×9×9 k-mesh, 4 steps): 6 s on 4 vCPUs (AMD EPYC)"}, {"method": "PBEsol", "program": "our DFT code", "values": {"formation energy": -0.304}, "minus_measured": {"formation energy": 0.003}, "volume_above_measured_percent": 1.7, "vCPU_hours": 0.043, "longest_run": "Our DFT code, PBEsol relaxation (4 atoms, 3,456 k-points, 2 steps): 8 s on 4 vCPUs (AMD EPYC)"}, {"method": "PBEsol", "program": "VASP 6.6.1", "values": {"formation energy": -0.301}, "minus_measured": {"formation energy": 0.006}, "volume_above_measured_percent": 1.8, "notes_on_the_results": {"notes": ["Its formation energy is from fcc Pd (space group Fm-3m, ferromagnetic in PBEsol, unlike the real metal) and fcc Pb (space group Fm-3m)."]}}, {"method": "revPBE", "program": "our DFT code", "values": {"formation energy": -0.277}, "minus_measured": {"formation energy": 0.03}, "volume_above_measured_percent": 9.7, "vCPU_hours": 0.041, "longest_run": "Our DFT code, revPBE single point with band energies (4 atoms, 686 k-points, bands at 344 k-points): 7 s on 4 vCPUs (AMD EPYC)", "notes_on_the_results": {"notes": ["Its formation energy is from fcc Pd (space group Fm-3m, ferromagnetic in revPBE, unlike the real metal) and fcc Pb (space group Fm-3m)."]}}, {"method": "RPBE", "program": "our DFT code", "notes": ["Its formation energy is from fcc Pd (space group Fm-3m, ferromagnetic in RPBE, unlike the real metal) and fcc Pb (space group Fm-3m)."], "values": {"formation energy": -0.275}, "minus_measured": {"formation energy": 0.032}, "volume_above_measured_percent": 10.7, "vCPU_hours": 0.043, "longest_run": "Our DFT code, RPBE single point with band energies (4 atoms, 686 k-points, bands at 344 k-points): 7 s on 4 vCPUs (AMD EPYC)"}], "GGAs with dispersion forces": [{"method": "BEEF-vdW", "program": "VASP 6.6.1", "values": {"formation energy": -0.288}, "minus_measured": {"formation energy": 0.019}, "volume_above_measured_percent": 11.0, "notes_on_the_results": {"notes": ["Its formation energy is from fcc Pd (space group Fm-3m, ferromagnetic in BEEF-vdW, unlike the real metal) and fcc Pb (space group Fm-3m)."]}}, {"method": "optB86b-vdW", "program": "VASP 6.6.1", "values": {"formation energy": -0.288}, "minus_measured": {"formation energy": 0.019}, "volume_above_measured_percent": 4.5, "notes_on_the_results": {"notes": ["Its formation energy is from fcc Pd (space group Fm-3m, ferromagnetic in optB86b-vdW, unlike the real metal) and fcc Pb (space group Fm-3m)."]}}, {"method": "optB88-vdW", "program": "VASP 6.6.1", "values": {"formation energy": -0.275}, "minus_measured": {"formation energy": 0.032}, "volume_above_measured_percent": 7.4, "notes_on_the_results": {"notes": ["Its formation energy is from fcc Pd (space group Fm-3m, ferromagnetic in optB88-vdW, unlike the real metal) and fcc Pb (space group Fm-3m)."]}}, {"method": "PBE+D3", "program": "our DFT code", "values": {"formation energy": -0.311}, "minus_measured": {"formation energy": -0.004}, "volume_above_measured_percent": 2.8, "vCPU_hours": 0.052, "longest_run": "Our DFT code, PBE+D3 relaxation (4 atoms, 3,456 k-points, 3 steps): 10 s on 4 vCPUs (AMD EPYC)"}, {"method": "rev-vdW-DF2", "program": "VASP 6.6.1", "values": {"formation energy": -0.283}, "minus_measured": {"formation energy": 0.024}, "volume_above_measured_percent": 5.0, "notes_on_the_results": {"notes": ["Its formation energy is from fcc Pd (space group Fm-3m, ferromagnetic in rev-vdW-DF2, unlike the real metal) and fcc Pb (space group Fm-3m)."]}}, {"method": "revPBE+D3", "program": "our DFT code", "values": {"formation energy": -0.324}, "minus_measured": {"formation energy": -0.017}, "volume_above_measured_percent": 0.9, "vCPU_hours": 0.043, "longest_run": "Our DFT code, revPBE+D3 single point with band energies (4 atoms, 686 k-points, bands at 385 k-points): 8 s on 4 vCPUs (AMD EPYC)"}, {"method": "rVV10", "program": "VASP 6.6.1", "values": {"formation energy": -0.259}, "minus_measured": {"formation energy": 0.048}, "volume_above_measured_percent": 10.6, "notes_on_the_results": {"notes": ["Its formation energy is from fcc Pd (space group Fm-3m, ferromagnetic in rVV10, unlike the real metal) and fcc Pb (space group Fm-3m)."]}}, {"method": "vdW-DF-cx", "program": "VASP 6.6.1", "values": {"formation energy": -0.298}, "minus_measured": {"formation energy": 0.009}, "volume_above_measured_percent": 2.6}, {"method": "vdW-DF2", "program": "VASP 6.6.1", "values": {"formation energy": -0.221}, "minus_measured": {"formation energy": 0.086}, "volume_above_measured_percent": 21.1, "notes_on_the_results": {"notes": ["Its formation energy is from fcc Pd (space group Fm-3m, ferromagnetic in vdW-DF2, unlike the real metal) and fcc Pb (space group Fm-3m)."]}}, {"method": "vdW-DF3-opt2", "program": "VASP 6.6.1", "values": {"formation energy": -0.285}, "minus_measured": {"formation energy": 0.022}, "volume_above_measured_percent": 4.6, "notes_on_the_results": {"notes": ["Its formation energy is from fcc Pd (space group Fm-3m, ferromagnetic in vdW-DF3-opt2, unlike the real metal) and fcc Pb (space group Fm-3m)."]}}, {"method": "BEEF-vdW, with its ensemble's spread", "program": "VASP 6.6.1", "relaxed_again_from": "r²SCAN", "uncertainty_of_the_calculation": {"formation energy": 0.06}, "values": {"formation energy": -0.288}, "minus_measured": {"formation energy": 0.019}}], "meta-GGAs": [{"method": "LAK", "program": "VASP 6.6.1", "notes": ["Its formation energy is from fcc Pd (space group Fm-3m, ferromagnetic in LAK, unlike the real metal) and fcc Pb (space group Fm-3m)."], "values": {"formation energy": -0.248}, "minus_measured": {"formation energy": 0.059}, "volume_above_measured_percent": 14.7}, {"method": "MS2", "program": "VASP 6.6.1", "values": {"formation energy": -0.313}, "minus_measured": {"formation energy": -0.006}, "volume_above_measured_percent": 1.7, "notes_on_the_results": {"notes": ["Its formation energy is from fcc Pd (space group Fm-3m, ferromagnetic in MS2, unlike the real metal) and fcc Pb (space group Fm-3m)."]}}, {"method": "OFR2", "program": "VASP 6.6.1", "notes": ["In our tests this functional took one or more elements, which it isn't run on, to energies that seem too low by over 0.1 eV per atom. A compound could do the same."], "values": {"formation energy": -0.301}, "minus_measured": {"formation energy": 0.006}, "volume_above_measured_percent": 2.4, "notes_on_the_results": {"notes": ["Its formation energy is from fcc Pd (space group Fm-3m, ferromagnetic in OFR2, unlike the real metal) and fcc Pb (space group Fm-3m)."]}}, {"method": "revTPSS", "program": "VASP 6.6.1", "notes": ["In our tests this functional took one or more elements, which it isn't run on, to energies that seem too low by over 0.1 eV per atom. A compound could do the same."], "values": {"formation energy": -0.313}, "minus_measured": {"formation energy": -0.006}, "volume_above_measured_percent": 1.7, "notes_on_the_results": {"notes": ["Its formation energy is from fcc Pd (space group Fm-3m, ferromagnetic in revTPSS, unlike the real metal) and fcc Pb (space group Fm-3m)."]}}, {"method": "r²SCAN", "program": "our DFT code", "values": {"formation energy": -0.317, "cohesive energy": 4.1}, "minus_measured": {"formation energy": -0.01, "cohesive energy": 0.35}, "volume_above_measured_percent": 4.3, "vCPU_hours": 0.054, "longest_run": "Our DFT code, r²SCAN relaxation (4 atoms, 9×9×9 k-mesh, 5 steps): 9 s on 4 vCPUs (AMD EPYC)"}, {"method": "r²SCAN", "program": "VASP 6.6.1", "values": {"formation energy": -0.31, "cohesive energy": 4.08}, "minus_measured": {"formation energy": -0.003, "cohesive energy": 0.33}, "volume_above_measured_percent": 4.6}, {"method": "r²SCAN", "program": "ABINIT 10.8.3", "values": {"formation energy": -0.31}, "minus_measured": {"formation energy": -0.003}, "volume_above_measured_percent": 5.3}, {"method": "r²SCAN+D3", "program": "our DFT code", "values": {"formation energy": -0.332}, "minus_measured": {"formation energy": -0.025}, "volume_above_measured_percent": 2.3, "vCPU_hours": 0.054, "longest_run": "Our DFT code, r²SCAN+D3 relaxation (4 atoms, 3,456 k-points, 2 steps): 9 s on 4 vCPUs (AMD EPYC)", "notes_on_the_results": {"notes": ["Its formation energy is from fcc Pd (space group Fm-3m, ferromagnetic in r²SCAN+D3, unlike the real metal; the moments lower it by about 10 meV per atom) and fcc Pb (space group Fm-3m)."]}}, {"method": "r²SCAN+D4", "program": "our DFT code", "values": {"formation energy": -0.326}, "minus_measured": {"formation energy": -0.019}, "volume_above_measured_percent": 3.4, "vCPU_hours": 0.046, "longest_run": "Our DFT code, r²SCAN+D4 relaxation (4 atoms, 3,456 k-points, 2 steps): 10 s on 4 vCPUs (AMD EPYC)", "notes_on_the_results": {"notes": ["Its formation energy is from fcc Pd (space group Fm-3m, ferromagnetic in r²SCAN+D4, unlike the real metal; the moments lower it by about 10 meV per atom) and fcc Pb (space group Fm-3m)."]}}, {"method": "r²SCAN+rVV10", "program": "our DFT code", "values": {"formation energy": -0.331, "cohesive energy": 4.44}, "minus_measured": {"formation energy": -0.024, "cohesive energy": 0.69}, "volume_above_measured_percent": 2.7, "vCPU_hours": 0.071, "longest_run": "Our DFT code, r²SCAN+rVV10 single point with band energies (4 atoms, 686 k-points, bands at 385 k-points): 10 s on 4 vCPUs (AMD EPYC)", "notes_on_the_results": {"notes": ["Its formation energy is from fcc Pd (space group Fm-3m, ferromagnetic in r²SCAN+rVV10, unlike the real metal; the moments lower it by about 10 meV per atom) and fcc Pb (space group Fm-3m)."]}}, {"method": "r²SCAN-L", "program": "VASP 6.6.1", "notes": ["In our tests this functional took one or more elements, which it isn't run on, to energies that seem too low by over 0.1 eV per atom. A compound could do the same."], "values": {"formation energy": -0.294}, "minus_measured": {"formation energy": 0.013}, "volume_above_measured_percent": 7.2, "notes_on_the_results": {"notes": ["Its formation energy is from fcc Pd (space group Fm-3m, ferromagnetic in r²SCAN-L, unlike the real metal) and fcc Pb (space group Fm-3m)."]}}, {"method": "SCAN", "program": "VASP 6.6.1", "notes": ["Its formation energy is from fcc Pd (space group Fm-3m, ferromagnetic in SCAN, unlike the real metal) and fcc Pb (space group Fm-3m)."], "values": {"formation energy": -0.259}, "minus_measured": {"formation energy": 0.048}, "volume_above_measured_percent": 3.3}, {"method": "r²SCAN+rVV10, corrected for spin–orbit coupling", "program": "our DFT code", "structure_from": "r²SCAN+rVV10", "spin_orbit_shift_from": {"formation energy": "r²SCAN+rVV10+SOC in our DFT code", "cohesive energy": "r²SCAN+rVV10+SOC in our DFT code"}, "values": {"formation energy": -0.308}, "minus_measured": {"formation energy": -0.001}, "vCPU_hours": 0.053, "longest_run": "Our DFT code, r²SCAN+rVV10+SOC single point with density of states (4 atoms, 2,048 k-points): 7 s on 16 vCPUs (AMD EPYC)", "notes_on_the_results": {"notes": ["Its formation energy is from fcc Pd (space group Fm-3m, ferromagnetic in r²SCAN+rVV10, unlike the real metal; the moments lower it by about 10 meV per atom) and fcc Pb (space group Fm-3m)."]}}, {"method": "r²SCAN, corrected for spin–orbit coupling", "program": "our DFT code", "structure_from": "r²SCAN", "spin_orbit_shift_from": {"formation energy": "r²SCAN+SOC in our DFT code", "cohesive energy": "r²SCAN+SOC in our DFT code"}, "values": {"formation energy": -0.293}, "minus_measured": {"formation energy": 0.014}, "vCPU_hours": 0.057, "longest_run": "Our DFT code, r²SCAN+SOC single point with band energies (4 atoms, 2,048 k-points, bands at 8 k-points): 11 s on 4 vCPUs (AMD EPYC)"}], "hybrid functionals": [{"method": "B3LYP", "program": "our DFT code", "values": {"formation energy": -0.401}, "minus_measured": {"formation energy": -0.094}, "volume_above_measured_percent": 11.0, "vCPU_hours": 1.1, "longest_run": "Our DFT code, B3LYP single point (4 atoms, 500 k-points, spin-polarised): 81 s on 16 vCPUs (Intel Xeon)", "notes_on_the_results": {"notes": ["Its formation energy is from fcc Pd (space group Fm-3m, ferromagnetic in the lowest state that our search found in B3LYP, unlike the real metal) and fcc Pb (space group Fm-3m)."]}}, {"method": "HSE06", "program": "our DFT code", "notes": ["Its formation energy is from fcc Pd (space group Fm-3m, ferromagnetic in the lowest state that our search found in HSE06, unlike the real metal; the moments lower it by about 50 meV per atom) and fcc Pb (space group Fm-3m)."], "values": {"formation energy": -0.45}, "minus_measured": {"formation energy": -0.143}, "volume_above_measured_percent": 3.8, "vCPU_hours": 0.99, "longest_run": "Our DFT code, HSE06 relaxation (4 atoms, 500 k-points, 4 steps): 77 s on 16 vCPUs (AMD EPYC)"}, {"method": "HSE06", "program": "VASP 6.6.1", "notes": ["Its formation energy is from fcc Pd (space group Fm-3m, ferromagnetic in the lowest state that our search found in HSE06, unlike the real metal; the moments lower it by about 50 meV per atom) and fcc Pb (space group Fm-3m)."], "values": {"formation energy": -0.444}, "minus_measured": {"formation energy": -0.137}, "volume_above_measured_percent": 4.5}, {"method": "HSE06+D3", "program": "our DFT code", "values": {"formation energy": -0.509}, "minus_measured": {"formation energy": -0.202}, "volume_above_measured_percent": -1.8, "vCPU_hours": 0.73, "longest_run": "Our DFT code, HSE06+D3 relaxation (4 atoms, 500 k-points, 5 steps): 70 s on 16 vCPUs (AMD EPYC)", "notes_on_the_results": {"notes": ["Its formation energy is from fcc Pd (space group Fm-3m, ferromagnetic in the lowest state that our search found in HSE06+D3, unlike the real metal; the moments lower it by about 50 meV per atom) and fcc Pb (space group Fm-3m)."]}}, {"method": "HSEsol", "program": "our DFT code", "values": {"formation energy": -0.466}, "minus_measured": {"formation energy": -0.159}, "volume_above_measured_percent": 0.3, "vCPU_hours": 0.79, "longest_run": "Our DFT code, HSEsol relaxation (4 atoms, 500 k-points, 5 steps): 76 s on 16 vCPUs (AMD EPYC)", "notes_on_the_results": {"notes": ["Its formation energy is from fcc Pd (space group Fm-3m, ferromagnetic in the lowest state that our search found in HSEsol, unlike the real metal) and fcc Pb (space group Fm-3m)."]}}, {"method": "PBE0", "program": "our DFT code", "values": {"formation energy": -0.484}, "minus_measured": {"formation energy": -0.177}, "volume_above_measured_percent": 3.9, "vCPU_hours": 1.5, "longest_run": "Our DFT code, PBE0 single point (4 atoms, 500 k-points, spin-polarised): 2.0 min on 16 vCPUs (Intel Xeon)", "notes_on_the_results": {"notes": ["Its formation energy is from fcc Pd (space group Fm-3m, ferromagnetic in the lowest state that our search found in PBE0, unlike the real metal) and fcc Pb (space group Fm-3m)."]}}, {"method": "r²SCAN0", "program": "our DFT code", "values": {"formation energy": -0.49}, "minus_measured": {"formation energy": -0.183}, "volume_above_measured_percent": 2.5, "vCPU_hours": 1.2, "longest_run": "Our DFT code, r²SCAN0 relaxation (4 atoms, 500 k-points, 5 steps): 1.9 min on 16 vCPUs (AMD EPYC)", "notes_on_the_results": {"notes": ["Its formation energy is from fcc Pd (space group Fm-3m, ferromagnetic in the lowest state that our search found in r²SCAN0, unlike the real metal) and fcc Pb (space group Fm-3m)."]}}, {"method": "r²SCANh", "program": "our DFT code", "values": {"formation energy": -0.388}, "minus_measured": {"formation energy": -0.081}, "volume_above_measured_percent": 3.5, "vCPU_hours": 1.2, "longest_run": "Our DFT code, r²SCANh single point (4 atoms, 500 k-points, spin-polarised): 1.9 min on 16 vCPUs (Intel Xeon)", "notes_on_the_results": {"notes": ["Its formation energy is from fcc Pd (space group Fm-3m, ferromagnetic in the lowest state that our search found in r²SCANh, unlike the real metal) and fcc Pb (space group Fm-3m)."]}}, {"method": "HSE06, corrected for spin–orbit coupling", "program": "our DFT code", "structure_from": "HSE06", "spin_orbit_shift_from": {"formation energy": "r²SCAN+SOC in our DFT code"}, "notes": ["Its formation energy is from fcc Pd (space group Fm-3m, ferromagnetic in the lowest state that our search found in HSE06, unlike the real metal; the moments lower it by about 50 meV per atom) and fcc Pb (space group Fm-3m)."], "values": {"formation energy": -0.425}, "minus_measured": {"formation energy": -0.118}, "vCPU_hours": 0.033, "longest_run": "Our DFT code, r²SCAN+SOC single point with band energies (4 atoms, 2,048 k-points, bands at 8 k-points): 10 s on 4 vCPUs (AMD EPYC)"}], "the RPA": [{"method": "RPA", "program": "VASP 6.6.1", "structure_from": "r²SCAN", "uncertainty_of_the_calculation": {"formation energy": 0.03, "cohesive energy": 0.09}, "notes": ["The RPA's orbitals, r²SCAN's and not PBEsol's, were chosen here partly because they matched measured energies and volumes slightly better, in tests that may have included this crystal."], "values": {"formation energy": -0.36, "cohesive energy": 3.79}, "minus_measured": {"formation energy": -0.05, "cohesive energy": 0.04}}]}, "without_a_value": [{"methods": ["AFQMC on cohesion, on r²SCAN in our DFT code"], "why": "Our set-up doesn't run it: This set-up of AFQMC has no energy for a free atom of Pd."}, {"methods": ["diffusion Monte Carlo on cohesion, on r²SCAN in our DFT code"], "why": "Our set-up doesn't run it: As it's set up here, diffusion Monte Carlo takes only an insulator without moments, and this crystal isn't one."}], "notes_on_the_results": {"notes_on_several_methods": [{"methods": ["r²SCAN", "r²SCAN, corrected for spin–orbit coupling"], "note": "Its formation energy is from fcc Pd (space group Fm-3m, ferromagnetic in r²SCAN, unlike the real metal; the moments lower it by about 10 meV per atom) and fcc Pb (space group Fm-3m)."}]}}